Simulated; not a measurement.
{"formula": "NdB6", "space_group": "Pm-3m", "property": "formation and cohesive energy", "units": {"formation energy": "eV per atom", "cohesive energy": "eV per atom"}, "notes": ["A measured enthalpy of formation is usually for about 298 K, and from the elements in their standard states. It includes zero-point motion and the heat that the compound and its elements take up from 0 K, which a calculated formation energy leaves out.", "The measured volume is a single paper's, mostly at room temperature, and other papers' can differ from it by 1 or 2%.", "The starting structure is a measured one from the Crystallography Open Database, with 7 atoms in the primitive cell.", "Our PAW files hold the 4f electrons of Nd in the core, as those of a trivalent ion, so its 4f moments and levels are left out unless a method treats that shell by name.", "A method without structure_from relaxed the crystal itself. Its time sums all of its runs on this crystal, with any search of magnetic orders. A method with structure_from starts from that ground state, whose runs its time leaves out, and so does one with relaxed_again_from, which then relaxes the crystal by its own method. Runs on elements and free atoms, which many crystals share, are mostly left out too. Machines differ, so like runs' times can differ severalfold. K-points are counted before symmetry."], "measured": [{"quantity": "enthalpy of formation", "value": -0.484, "conditions": "at 298 K, taken here to be of the form with space group Pm-3m", "source": "quoted by Hanindriyo et al., arXiv:1811.06744, 2018"}, {"quantity": "cohesive energy", "value": 5.99, "conditions": "as an enthalpy, which we made from the first enthalpy of formation above and the elements' measured enthalpies of atomisation at 298 K", "source": "for the elements, Li, A Compendium of Geochemistry, 2000, Table I-2, mostly from the NBS tables of 1982; Cox et al., CODATA Key Values for Thermodynamics, 1989", "remark": "Vibrations, and the free atoms' spin–orbit coupling, usually put such a value below the cohesive energy that is calculated without them, most of all with light or with heavy elements."}], "calculated": {"the local density approximation": [{"method": "LDA", "program": "our DFT code", "notes": ["Its PAW files were made for PBE, and in tests two programs' LDA formation energies typically differed by 0.01 eV per atom, and by 0.02 in oxides."], "values": {"formation energy": -0.477}, "minus_measured": {"formation energy": 0.007}, "volume_above_measured_percent": -3.6, "vCPU_hours": 0.016, "longest_run": "Our DFT code, LDA relaxation (7 atoms, 9×9×9 k-mesh, 6 steps): 5 s on 4 vCPUs (AMD EPYC)"}], "GGAs": [{"method": "AM05", "program": "VASP 6.6.1", "values": {"formation energy": -0.467}, "minus_measured": {"formation energy": 0.017}, "volume_above_measured_percent": -1.4}, {"method": "BLYP", "program": "our DFT code", "values": {"formation energy": -0.474}, "minus_measured": {"formation energy": 0.01}, "volume_above_measured_percent": 2.7, "vCPU_hours": 0.021, "longest_run": "Our DFT code, BLYP relaxation (7 atoms, 9×9×9 k-mesh, 6 steps): 5 s on 4 vCPUs (AMD EPYC)"}, {"method": "PBE", "program": "VASP 6.6.1", "values": {"formation energy": -0.474}, "minus_measured": {"formation energy": 0.01}, "volume_above_measured_percent": 0.3}, {"method": "PBE", "program": "our DFT code", "values": {"formation energy": -0.47}, "minus_measured": {"formation energy": 0.014}, "volume_above_measured_percent": 0.5, "vCPU_hours": 0.018, "longest_run": "Our DFT code, PBE relaxation (7 atoms, 9×9×9 k-mesh, 5 steps): 6 s on 4 vCPUs (AMD EPYC)"}, {"method": "PBEsol", "program": "our DFT code", "values": {"formation energy": -0.471}, "minus_measured": {"formation energy": 0.013}, "volume_above_measured_percent": -1.3, "vCPU_hours": 0.024, "longest_run": "Our DFT code, PBEsol relaxation (7 atoms, 9×9×9 k-mesh, 4 steps): 11 s on 4 vCPUs (AMD EPYC)"}, {"method": "PBEsol", "program": "VASP 6.6.1", "values": {"formation energy": -0.475}, "minus_measured": {"formation energy": 0.009}, "volume_above_measured_percent": -1.4}, {"method": "revPBE", "program": "our DFT code", "values": {"formation energy": -0.465}, "minus_measured": {"formation energy": 0.019}, "volume_above_measured_percent": 2.0, "vCPU_hours": 0.02, "longest_run": "Our DFT code, revPBE relaxation (7 atoms, 9×9×9 k-mesh, 6 steps): 6 s on 4 vCPUs (AMD EPYC)"}, {"method": "RPBE", "program": "our DFT code", "values": {"formation energy": -0.464}, "minus_measured": {"formation energy": 0.02}, "volume_above_measured_percent": 2.5, "vCPU_hours": 0.031, "longest_run": "Our DFT code, RPBE relaxation (7 atoms, 9×9×9 k-mesh, 6 steps): 16 s on 4 vCPUs (AMD EPYC)"}], "GGAs with dispersion forces": [{"method": "BEEF-vdW", "program": "VASP 6.6.1", "values": {"formation energy": -0.473}, "minus_measured": {"formation energy": 0.011}, "volume_above_measured_percent": 0.4}, {"method": "optB86b-vdW", "program": "VASP 6.6.1", "values": {"formation energy": -0.488}, "minus_measured": {"formation energy": -0.004}, "volume_above_measured_percent": 0.0}, {"method": "optB88-vdW", "program": "VASP 6.6.1", "values": {"formation energy": -0.494}, "minus_measured": {"formation energy": -0.01}, "volume_above_measured_percent": 0.4}, {"method": "PBE+D3", "program": "our DFT code", "values": {"formation energy": -0.489}, "minus_measured": {"formation energy": -0.005}, "volume_above_measured_percent": -1.7, "vCPU_hours": 0.02, "longest_run": "Our DFT code, PBE+D3 relaxation (7 atoms, 9×9×9 k-mesh, 4 steps): 6 s on 4 vCPUs (AMD EPYC)"}, {"method": "rev-vdW-DF2", "program": "VASP 6.6.1", "values": {"formation energy": -0.486}, "minus_measured": {"formation energy": -0.002}, "volume_above_measured_percent": -0.3}, {"method": "revPBE+D3", "program": "our DFT code", "values": {"formation energy": -0.494}, "minus_measured": {"formation energy": -0.01}, "volume_above_measured_percent": -2.2, "vCPU_hours": 0.022, "longest_run": "Our DFT code, revPBE+D3 relaxation (7 atoms, 9×9×9 k-mesh, 4 steps): 6 s on 4 vCPUs (AMD EPYC)"}, {"method": "rVV10", "program": "VASP 6.6.1", "values": {"formation energy": -0.469}, "minus_measured": {"formation energy": 0.015}, "volume_above_measured_percent": 0.9}, {"method": "vdW-DF-cx", "program": "VASP 6.6.1", "values": {"formation energy": -0.486}, "minus_measured": {"formation energy": -0.002}, "volume_above_measured_percent": -0.1}, {"method": "vdW-DF2", "program": "VASP 6.6.1", "values": {"formation energy": -0.471}, "minus_measured": {"formation energy": 0.013}, "volume_above_measured_percent": 3.0}, {"method": "vdW-DF3-opt2", "program": "VASP 6.6.1", "values": {"formation energy": -0.486}, "minus_measured": {"formation energy": -0.002}, "volume_above_measured_percent": -0.7}], "meta-GGAs": [{"method": "LAK", "program": "VASP 6.6.1", "values": {"formation energy": -0.515}, "minus_measured": {"formation energy": -0.031}, "volume_above_measured_percent": 1.1}, {"method": "MS2", "program": "VASP 6.6.1", "values": {"formation energy": -0.477}, "minus_measured": {"formation energy": 0.007}, "volume_above_measured_percent": -1.3}, {"method": "revTPSS", "program": "VASP 6.6.1", "notes": ["In our tests this functional took one or more elements, which it isn't run on, to energies that seem too low by over 0.1 eV per atom. A compound could do the same."], "values": {"formation energy": -0.507}, "minus_measured": {"formation energy": -0.023}, "volume_above_measured_percent": -1.1}, {"method": "r²SCAN", "program": "our DFT code", "values": {"formation energy": -0.544}, "minus_measured": {"formation energy": -0.06}, "volume_above_measured_percent": 0.1, "vCPU_hours": 0.054, "longest_run": "Our DFT code, r²SCAN relaxation (7 atoms, 9×9×9 k-mesh, 5 steps): 18 s on 4 vCPUs (Intel Xeon)"}, {"method": "r²SCAN", "program": "VASP 6.6.1", "values": {"formation energy": -0.548}, "minus_measured": {"formation energy": -0.064}, "volume_above_measured_percent": 0.0}, {"method": "r²SCAN+D3", "program": "our DFT code", "values": {"formation energy": -0.552}, "minus_measured": {"formation energy": -0.068}, "volume_above_measured_percent": -1.0, "vCPU_hours": 0.026, "longest_run": "Our DFT code, r²SCAN+D3 single point with band energies (7 atoms, 686 k-points, bands at 118 k-points): 7 s on 4 vCPUs (AMD EPYC)"}, {"method": "r²SCAN+D4", "program": "our DFT code", "values": {"formation energy": -0.552}, "minus_measured": {"formation energy": -0.068}, "volume_above_measured_percent": -0.8, "vCPU_hours": 0.023, "longest_run": "Our DFT code, r²SCAN+D4 relaxation (7 atoms, 9×9×9 k-mesh, 4 steps): 7 s on 4 vCPUs (AMD EPYC)"}, {"method": "r²SCAN+rVV10", "program": "our DFT code", "values": {"formation energy": -0.549}, "minus_measured": {"formation energy": -0.065}, "volume_above_measured_percent": -0.3, "vCPU_hours": 0.03, "longest_run": "Our DFT code, r²SCAN+rVV10 relaxation (7 atoms, 9×9×9 k-mesh, 5 steps): 8 s on 4 vCPUs (AMD EPYC)"}, {"method": "r²SCAN-L", "program": "VASP 6.6.1", "notes": ["In our tests this functional took one or more elements, which it isn't run on, to energies that seem too low by over 0.1 eV per atom. A compound could do the same."], "values": {"formation energy": -0.512}, "minus_measured": {"formation energy": -0.028}, "volume_above_measured_percent": 0.0}, {"method": "SCAN", "program": "VASP 6.6.1", "values": {"formation energy": -0.518}, "minus_measured": {"formation energy": -0.034}, "volume_above_measured_percent": -0.7}], "hybrid functionals": [{"method": "B3LYP", "program": "our DFT code", "values": {"formation energy": -0.512}, "minus_measured": {"formation energy": -0.028}, "volume_above_measured_percent": 0.9, "vCPU_hours": 0.29, "longest_run": "Our DFT code, B3LYP relaxation (7 atoms, 256 k-points, 4 steps): 58 s on 16 vCPUs (AMD EPYC)"}, {"method": "HSE06", "program": "our DFT code", "values": {"formation energy": -0.516}, "minus_measured": {"formation energy": -0.032}, "volume_above_measured_percent": -0.6, "vCPU_hours": 0.18, "longest_run": "Our DFT code, HSE06 relaxation (7 atoms, 256 k-points, 4 steps): 30 s on 16 vCPUs (AMD EPYC)"}, {"method": "HSE06+D3", "program": "our DFT code", "values": {"formation energy": -0.552}, "minus_measured": {"formation energy": -0.068}, "volume_above_measured_percent": -3.2, "vCPU_hours": 0.41, "longest_run": "Our DFT code, HSE06+D3 relaxation (7 atoms, 256 k-points, 5 steps): 84 s on 16 vCPUs (Intel Xeon)"}, {"method": "HSEsol", "program": "our DFT code", "values": {"formation energy": -0.517}, "minus_measured": {"formation energy": -0.033}, "volume_above_measured_percent": -1.8, "vCPU_hours": 0.27, "longest_run": "Our DFT code, HSEsol relaxation (7 atoms, 256 k-points, 5 steps): 54 s on 16 vCPUs (Intel Xeon)"}, {"method": "PBE0", "program": "our DFT code", "values": {"formation energy": -0.517}, "minus_measured": {"formation energy": -0.033}, "volume_above_measured_percent": -0.7, "vCPU_hours": 0.46, "longest_run": "Our DFT code, PBE0 relaxation (7 atoms, 256 k-points, 4 steps): 96 s on 16 vCPUs (Intel Xeon)"}, {"method": "r²SCAN0", "program": "our DFT code", "values": {"formation energy": -0.567}, "minus_measured": {"formation energy": -0.083}, "volume_above_measured_percent": -0.8, "vCPU_hours": 0.24, "longest_run": "Our DFT code, r²SCAN0 relaxation (7 atoms, 256 k-points, 4 steps): 47 s on 16 vCPUs (Intel Xeon)"}, {"method": "r²SCANh", "program": "our DFT code", "values": {"formation energy": -0.553}, "minus_measured": {"formation energy": -0.069}, "volume_above_measured_percent": -0.3, "vCPU_hours": 0.17, "longest_run": "Our DFT code, r²SCANh relaxation (7 atoms, 256 k-points, 4 steps): 30 s on 16 vCPUs (AMD EPYC)"}]}, "without_a_value": [{"methods": ["HSE06 in VASP"], "why": "Our set-up doesn't run it."}, {"methods": ["r²SCAN in ABINIT"], "why": "Our set-up doesn't run it."}, {"methods": ["OFR2 in VASP"], "why": "Our set-up doesn't run it."}]}